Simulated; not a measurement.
{"formula": "As2S3", "space_group": "P2_1/c", "property": "formation and cohesive energy", "units": {"formation energy": "eV per atom", "cohesive energy": "eV per atom"}, "notes": ["A measured enthalpy of formation is usually for about 298 K, and from the elements in their standard states. It includes zero-point motion and the heat that the compound and its elements take up from 0 K, which a calculated formation energy leaves out.", "The measured volume is a single paper's, mostly at room temperature, and other papers' can differ from it by 1 or 2%.", "The starting structure is a measured one from the Crystallography Open Database, with 20 atoms in the primitive cell.", "A method without structure_from relaxed the crystal itself. Its time sums all of its runs on this crystal, with any search of magnetic orders. A method with structure_from starts from that ground state, whose runs its time leaves out, and so does one with relaxed_again_from, which then relaxes the crystal by its own method. Runs on elements and free atoms, which many crystals share, are mostly left out too. Machines differ, so like runs' times can differ severalfold. K-points are counted before symmetry."], "caution": "Some of these results are doubtful; see the notes after them.", "measured": [{"quantity": "enthalpy of formation", "value": -0.19, "conditions": "with the value derived for the crystal, at 298 K, by fluorine combustion calorimetry, taken here to be of the form with space group P2_1/c", "source": "assessed by Mah, Bureau of Mines Report of Investigations 8671, 1982"}, {"quantity": "cohesive energy", "value": 3.1, "conditions": "as an enthalpy, which we made from the first enthalpy of formation above and the elements' measured enthalpies of atomisation at 298 K", "source": "for the elements, O'Hare et al., Argonne National Laboratory report CONF-880810-2, quoting Berkowitz; Cox et al., CODATA Key Values for Thermodynamics, 1989", "remark": "Vibrations, and the free atoms' spin–orbit coupling, usually put such a value below the cohesive energy that is calculated without them, most of all with light or with heavy elements."}], "calculated": {"learned potentials": [{"method": "MACE-MPA-0 (a learned potential that was trained on PBE), at its own relaxed structure and not DFT's", "program": "UPET 0.3.1; MACE 0.3.16; ASE 3.30", "values": {"formation energy": -0.128}, "minus_measured": {"formation energy": 0.062}, "vCPU_hours": 1.0, "longest_run": "The learned potentials MACE-MPA-0, PET-MAD, PET-OMat and PET-OMATPES, relaxation in each (32 atoms): 1.9 min on 4 vCPUs (AMD EPYC)", "time_is_shared_with": ["PET-MAD", "PET-OMATPES", "PET-OMat"]}, {"method": "PET-MAD (a learned potential that was trained on r²SCAN), at its own relaxed structure and not DFT's", "program": "UPET 0.3.1; MACE 0.3.16; ASE 3.30", "values": {"formation energy": -0.157}, "minus_measured": {"formation energy": 0.033}, "vCPU_hours": 1.0, "longest_run": "The learned potentials MACE-MPA-0, PET-MAD, PET-OMat and PET-OMATPES, relaxation in each (32 atoms): 1.9 min on 4 vCPUs (AMD EPYC)", "time_is_shared_with": ["PET-OMATPES", "PET-OMat", "MACE-MPA-0"]}, {"method": "PET-OMat (a learned potential that was trained on PBE), at its own relaxed structure and not DFT's", "program": "UPET 0.3.1; MACE 0.3.16; ASE 3.30", "values": {"formation energy": -0.124}, "minus_measured": {"formation energy": 0.066}, "vCPU_hours": 1.0, "longest_run": "The learned potentials MACE-MPA-0, PET-MAD, PET-OMat and PET-OMATPES, relaxation in each (32 atoms): 1.9 min on 4 vCPUs (AMD EPYC)", "time_is_shared_with": ["PET-MAD", "PET-OMATPES", "MACE-MPA-0"]}, {"method": "PET-OMATPES (a learned potential that was trained on r²SCAN), at its own relaxed structure and not DFT's", "program": "UPET 0.3.1; MACE 0.3.16; ASE 3.30", "values": {"formation energy": -0.155}, "minus_measured": {"formation energy": 0.035}, "vCPU_hours": 1.0, "longest_run": "The learned potentials MACE-MPA-0, PET-MAD, PET-OMat and PET-OMATPES, relaxation in each (32 atoms): 1.9 min on 4 vCPUs (AMD EPYC)", "time_is_shared_with": ["PET-MAD", "PET-OMat", "MACE-MPA-0"]}], "the local density approximation": [{"method": "LDA", "program": "our DFT code", "notes": ["Its PAW files were made for PBE, and in tests two programs' LDA formation energies typically differed by 0.01 eV per atom, and by 0.02 in oxides."], "values": {"formation energy": -0.145}, "minus_measured": {"formation energy": 0.045}, "volume_above_measured_percent": -11.6, "vCPU_hours": 1.3, "longest_run": "Our DFT code, LDA relaxation (20 atoms, 20 k-points, 19 steps): 5.2 min on 4 vCPUs (Intel Xeon)"}], "GGAs": [{"method": "BLYP", "program": "our DFT code", "caution": "Some of these results are doubtful; see the notes after them.", "values": {"formation energy": -0.142}, "minus_measured": {"formation energy": 0.048}, "volume_above_measured_percent": 122.9, "vCPU_hours": 3.5, "longest_run": "Our DFT code, BLYP relaxation (20 atoms, 8 k-points, 27 steps): 7.9 min on 4 vCPUs (AMD EPYC)", "notes_on_the_results": {"notes": ["Its relaxed structure has space group Pnma, to within 0.1 Å."]}}, {"method": "PBE", "program": "VASP 6.6.1", "caution": "Some of these results are doubtful; see the notes after them.", "values": {"formation energy": -0.139}, "minus_measured": {"formation energy": 0.051}, "volume_above_measured_percent": 25.7}, {"method": "PBE", "program": "our DFT code", "caution": "Some of these results are doubtful; see the notes after them.", "values": {"formation energy": -0.142}, "minus_measured": {"formation energy": 0.048}, "volume_above_measured_percent": 25.4, "vCPU_hours": 0.74, "longest_run": "Our DFT code, PBE relaxation (20 atoms, 12 k-points, 11 steps): 74 s on 4 vCPUs (AMD EPYC)"}, {"method": "PBEsol", "program": "our DFT code", "values": {"formation energy": -0.137}, "minus_measured": {"formation energy": 0.053}, "volume_above_measured_percent": -5.3, "vCPU_hours": 0.84, "longest_run": "Our DFT code, PBEsol relaxation (20 atoms, 20 k-points, 7 steps): 1.7 min on 4 vCPUs (Intel Xeon)"}, {"method": "PBEsol", "program": "VASP 6.6.1", "values": {"formation energy": -0.136}, "minus_measured": {"formation energy": 0.054}, "volume_above_measured_percent": -5.1}, {"method": "revPBE", "program": "our DFT code", "caution": "Some of these results are doubtful; see the notes after them.", "values": {"formation energy": -0.122}, "minus_measured": {"formation energy": 0.068}, "volume_above_measured_percent": 75.3, "vCPU_hours": 2.4, "longest_run": "Our DFT code, revPBE relaxation (20 atoms, 12 k-points, 17 steps): 7.1 min on 4 vCPUs (AMD EPYC)"}, {"method": "RPBE", "program": "our DFT code", "caution": "Some of these results are doubtful; see the notes after them.", "values": {"formation energy": -0.125}, "minus_measured": {"formation energy": 0.065}, "volume_above_measured_percent": 67.7, "vCPU_hours": 2.0, "longest_run": "Our DFT code, RPBE relaxation (20 atoms, 8 k-points, 19 steps): 6.2 min on 4 vCPUs (Intel Xeon)", "notes_on_the_results": {"notes": ["Its relaxed structure has space group Pnma, to within 0.1 Å."]}}], "GGAs with dispersion forces": [{"method": "BEEF-vdW", "program": "VASP 6.6.1", "values": {"formation energy": -0.153}, "minus_measured": {"formation energy": 0.037}, "volume_above_measured_percent": 23.7}, {"method": "optB86b-vdW", "program": "VASP 6.6.1", "values": {"formation energy": -0.163}, "minus_measured": {"formation energy": 0.027}, "volume_above_measured_percent": -2.2}, {"method": "optB88-vdW", "program": "VASP 6.6.1", "values": {"formation energy": -0.172}, "minus_measured": {"formation energy": 0.018}, "volume_above_measured_percent": 1.6}, {"method": "PBE+D3", "program": "our DFT code", "values": {"formation energy": -0.144}, "minus_measured": {"formation energy": 0.046}, "volume_above_measured_percent": -6.0, "vCPU_hours": 0.58, "longest_run": "Our DFT code, PBE+D3 relaxation (20 atoms, 20 k-points, 15 steps): 42 s on 16 vCPUs (AMD EPYC)"}, {"method": "rev-vdW-DF2", "program": "VASP 6.6.1", "values": {"formation energy": -0.162}, "minus_measured": {"formation energy": 0.028}, "volume_above_measured_percent": -1.5}, {"method": "revPBE+D3", "program": "our DFT code", "values": {"formation energy": -0.151}, "minus_measured": {"formation energy": 0.039}, "volume_above_measured_percent": -12.0, "vCPU_hours": 1.6, "longest_run": "Our DFT code, revPBE+D3 relaxation (20 atoms, 24 k-points, 7 steps): 2.9 min on 4 vCPUs (Intel Xeon)"}, {"method": "rVV10", "program": "VASP 6.6.1", "values": {"formation energy": -0.161}, "minus_measured": {"formation energy": 0.029}, "volume_above_measured_percent": 1.8}, {"method": "vdW-DF-cx", "program": "VASP 6.6.1", "values": {"formation energy": -0.158}, "minus_measured": {"formation energy": 0.032}, "volume_above_measured_percent": -5.9}, {"method": "vdW-DF2", "program": "VASP 6.6.1", "values": {"formation energy": -0.177}, "minus_measured": {"formation energy": 0.013}, "volume_above_measured_percent": 18.4}, {"method": "vdW-DF3-opt2", "program": "VASP 6.6.1", "values": {"formation energy": -0.163}, "minus_measured": {"formation energy": 0.027}, "volume_above_measured_percent": -3.3}, {"method": "BEEF-vdW, with its ensemble's spread", "program": "VASP 6.6.1", "relaxed_again_from": "r²SCAN+rVV10", "uncertainty_of_the_calculation": {"formation energy": 0.02}, "values": {"formation energy": -0.153}, "minus_measured": {"formation energy": 0.037}}], "meta-GGAs": [{"method": "LAK", "program": "VASP 6.6.1", "values": {"formation energy": -0.187}, "minus_measured": {"formation energy": 0.003}, "volume_above_measured_percent": 15.2}, {"method": "MS2", "program": "VASP 6.6.1", "values": {"formation energy": -0.185}, "minus_measured": {"formation energy": 0.005}, "volume_above_measured_percent": 11.6}, {"method": "OFR2", "program": "VASP 6.6.1", "notes": ["In our tests this functional took one or more elements, which it isn't run on, to energies that seem too low by over 0.1 eV per atom. A compound could do the same."], "values": {"formation energy": -0.153}, "minus_measured": {"formation energy": 0.037}, "volume_above_measured_percent": 2.0}, {"method": "revTPSS", "program": "VASP 6.6.1", "notes": ["In our tests this functional took one or more elements, which it isn't run on, to energies that seem too low by over 0.1 eV per atom. A compound could do the same."], "values": {"formation energy": -0.141}, "minus_measured": {"formation energy": 0.049}, "volume_above_measured_percent": 3.2}, {"method": "r²SCAN", "program": "our DFT code", "values": {"formation energy": -0.168, "cohesive energy": 3.09}, "minus_measured": {"formation energy": 0.022, "cohesive energy": -0.01}, "volume_above_measured_percent": 10.0, "vCPU_hours": 1.3, "longest_run": "Our DFT code, r²SCAN relaxation (20 atoms, 12 k-points, 6 steps): 2.8 min on 4 vCPUs (Intel Xeon)", "notes_on_the_results": {"notes": ["Its formation energy is from black As (space group Cmce, not its usual form) and orthorhombic S₈ (space group Fddd)."]}}, {"method": "r²SCAN", "program": "VASP 6.6.1", "values": {"formation energy": -0.17, "cohesive energy": 3.07}, "minus_measured": {"formation energy": 0.02, "cohesive energy": -0.03}, "volume_above_measured_percent": 9.9, "notes_on_the_results": {"notes": ["Its formation energy is from black As (space group Cmce, not its usual form) and orthorhombic S₈ (space group Fddd)."]}}, {"method": "r²SCAN", "program": "ABINIT 10.8.3", "values": {"formation energy": -0.171}, "minus_measured": {"formation energy": 0.019}, "volume_above_measured_percent": 9.9, "notes_on_the_results": {"notes": ["Its formation energy is from black As (space group Cmce, not its usual form) and orthorhombic S₈ (space group Fddd)."]}}, {"method": "r²SCAN+D3", "program": "our DFT code", "values": {"formation energy": -0.169}, "minus_measured": {"formation energy": 0.021}, "volume_above_measured_percent": 1.1, "vCPU_hours": 1.4, "longest_run": "Our DFT code, r²SCAN+D3 single point (20 atoms, 20 k-points, spin-polarised): 3.4 min on 4 vCPUs (Intel Xeon)"}, {"method": "r²SCAN+D4", "program": "our DFT code", "values": {"formation energy": -0.172}, "minus_measured": {"formation energy": 0.018}, "volume_above_measured_percent": 2.5, "vCPU_hours": 1.3, "longest_run": "Our DFT code, r²SCAN+D4 relaxation (20 atoms, 12 k-points, 6 steps): 4.0 min on 4 vCPUs (Intel Xeon)"}, {"method": "r²SCAN+rVV10", "program": "our DFT code", "values": {"formation energy": -0.172, "cohesive energy": 3.24}, "minus_measured": {"formation energy": 0.018, "cohesive energy": 0.14}, "volume_above_measured_percent": 1.0, "vCPU_hours": 1.7, "longest_run": "Our DFT code, r²SCAN+rVV10 relaxation (20 atoms, 20 k-points, 13 steps): 1.8 min on 16 vCPUs (AMD EPYC)"}, {"method": "r²SCAN-L", "program": "VASP 6.6.1", "notes": ["In our tests this functional took one or more elements, which it isn't run on, to energies that seem too low by over 0.1 eV per atom. A compound could do the same."], "values": {"formation energy": -0.173}, "minus_measured": {"formation energy": 0.017}, "volume_above_measured_percent": 8.0}, {"method": "SCAN", "program": "VASP 6.6.1", "values": {"formation energy": -0.193}, "minus_measured": {"formation energy": -0.003}, "volume_above_measured_percent": 6.5}], "hybrid functionals": [{"method": "B3LYP", "program": "our DFT code", "caution": "Some of these results are doubtful; see the notes after them.", "values": {"formation energy": -0.158}, "minus_measured": {"formation energy": 0.032}, "volume_above_measured_percent": 54.2, "vCPU_hours": 18, "longest_run": "Our DFT code, B3LYP relaxation (20 atoms, 12 k-points, 33 steps): 51 min on 16 vCPUs (AMD EPYC)"}, {"method": "HSE06", "program": "our DFT code", "caution": "Some of these results are doubtful; see the notes after them.", "values": {"formation energy": -0.154}, "minus_measured": {"formation energy": 0.036}, "volume_above_measured_percent": 23.6, "vCPU_hours": 9.0, "longest_run": "Our DFT code, HSE06 relaxation (20 atoms, 12 k-points, 14 steps): 23 min on 16 vCPUs (AMD EPYC)"}, {"method": "HSE06", "program": "VASP 6.6.1", "caution": "Some of these results are doubtful; see the notes after them.", "values": {"formation energy": -0.149}, "minus_measured": {"formation energy": 0.041}, "volume_above_measured_percent": 23.5}, {"method": "HSE06+D3", "program": "our DFT code", "values": {"formation energy": -0.151}, "minus_measured": {"formation energy": 0.039}, "volume_above_measured_percent": -6.8, "vCPU_hours": 5.3, "longest_run": "Our DFT code, HSE06+D3 relaxation (20 atoms, 12 k-points, 8 steps): 8.5 min on 16 vCPUs (Intel Xeon)"}, {"method": "HSEsol", "program": "our DFT code", "values": {"formation energy": -0.161}, "minus_measured": {"formation energy": 0.029}, "volume_above_measured_percent": 0.9, "vCPU_hours": 5.0, "longest_run": "Our DFT code, HSEsol relaxation (20 atoms, 12 k-points, 8 steps): 10 min on 16 vCPUs (AMD EPYC)"}, {"method": "PBE0", "program": "our DFT code", "caution": "Some of these results are doubtful; see the notes after them.", "values": {"formation energy": -0.156}, "minus_measured": {"formation energy": 0.034}, "volume_above_measured_percent": 23.4, "vCPU_hours": 7.8, "longest_run": "Our DFT code, PBE0 relaxation (20 atoms, 12 k-points, 12 steps): 18 min on 16 vCPUs (AMD EPYC)"}, {"method": "r²SCAN0", "program": "our DFT code", "values": {"formation energy": -0.17}, "minus_measured": {"formation energy": 0.02}, "volume_above_measured_percent": 11.3, "vCPU_hours": 7.5, "longest_run": "Our DFT code, r²SCAN0 relaxation (20 atoms, 12 k-points, 9 steps): 21 min on 16 vCPUs (AMD EPYC)"}, {"method": "r²SCANh", "program": "our DFT code", "values": {"formation energy": -0.168}, "minus_measured": {"formation energy": 0.022}, "volume_above_measured_percent": 10.4, "vCPU_hours": 5.9, "longest_run": "Our DFT code, r²SCANh relaxation (20 atoms, 12 k-points, 7 steps): 15 min on 16 vCPUs (AMD EPYC)"}], "the RPA": [{"method": "RPA", "program": "VASP 6.6.1", "structure_from": "r²SCAN+rVV10", "uncertainty_of_the_calculation": {"formation energy": 0.03, "cohesive energy": 0.05}, "notes": ["The RPA's orbitals, r²SCAN's and not PBEsol's, were chosen here partly because they matched measured energies and volumes slightly better, in tests that may have included this crystal."], "values": {"formation energy": -0.2, "cohesive energy": 2.96}, "minus_measured": {"formation energy": -0.01, "cohesive energy": -0.14}}], "quantum Monte Carlo and coupled clusters": [{"method": "diffusion Monte Carlo", "program": "QMCPACK 4.4.0; Quantum ESPRESSO 7.5", "structure_from": "r²SCAN+rVV10", "uncertainty_of_the_calculation": {"cohesive energy": 0.08}, "values": {"cohesive energy": 3.05}, "minus_measured": {"cohesive energy": -0.05}, "notes_on_the_results": {"notes": ["The walks' statistics alone give an error of 0.022. In our tests this set-up bound solid S, Se, Br and I too weakly, by up to about 0.15 eV per atom once spin–orbit coupling was allowed for, so the cohesive energy of As₂S₃ may be too low by as much."]}}]}, "without_a_value": [{"methods": ["AM05 in VASP"], "why": "It ran, and gave no value of this that we count. Its report says: Elemental S couldn't be calculated in AM05, so there is no formation energy."}, {"methods": ["AFQMC on cohesion"], "why": "Our set-up doesn't run it: Its cell has over 96 electrons to be walked, which is too many for the memory that a run is given here, in the larger basis that a cohesive energy needs."}], "notes_on_the_results": {"notes_on_several_methods": [{"methods": ["BLYP", "PBE", "revPBE", "RPBE", "B3LYP", "HSE06", "PBE0"], "note": "Its layers, chains or molecules are all but unbound in this functional, so its volume probably depends on where the relaxation stopped."}, {"methods": ["PBE", "revPBE", "B3LYP", "HSE06 in our DFT code"], "note": "Its relaxation moved far from the starting structure, so its bonding may differ from the real crystal's."}]}}